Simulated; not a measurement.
{"formula": "TaV2", "space_group": "Fd-3m", "property": "sound and Debye temperature", "units": {"Debye temperature": "K"}, "notes": ["The starting structure is a measured one from the Crystallography Open Database, with 6 atoms in the primitive cell.", "Each ground state has the lowest of a few collinear magnetic orders, which needn't be the real crystal's.", "A method without structure_from relaxed the crystal itself. Its time sums all of its runs on this crystal, with any search of magnetic orders. A method with structure_from starts from that ground state, whose runs its time leaves out, and so does one with relaxed_again_from, which then relaxes the crystal by its own method. Runs on elements and free atoms, which many crystals share, are mostly left out too. Machines differ, so like runs' times can differ severalfold. K-points are counted before symmetry."], "measured": [{"quantity": "Debye temperature", "value": 295, "conditions": "from ultrasonic measurements", "source": "assessed by Agosta et al., 2006"}], "calculated": {"hybrid functionals": []}, "without_a_value": [{"methods": ["small strains in HSE06, on HSE06"], "why": "It ran, and gave no value of this that we count. Its report says: There are no reliable elastic constants in HSE06. A strained cell lies 12.5 meV per atom lower than it would if its stress were linear in the strain, so the stresses give no reliable elastic constants. That can happen where a strain lets an open shell's orbitals or spins settle into another state, or where the crystal is near an instability."}, {"methods": ["small strains in HSE06, on HSE06+D3"], "why": "It ran, and gave no value of this that we count. Its report says: There are no reliable elastic constants in HSE06+D3. A strained cell lies 1.6 meV per atom lower than it would if its stress were linear in the strain, so the stresses give no reliable elastic constants. That can happen where a strain lets an open shell's orbitals or spins settle into another state, or where the crystal is near an instability."}, {"methods": ["small strains in a hybrid, on HSEsol"], "why": "It ran, and gave no value of this that we count. Its report says: There are no reliable elastic constants in HSEsol. A strained cell lies 1.6 meV per atom lower than it would if its stress were linear in the strain, so the stresses give no reliable elastic constants. That can happen where a strain lets an open shell's orbitals or spins settle into another state, or where the crystal is near an instability."}, {"methods": ["small strains in a hybrid, on PBE0"], "why": "It ran, and gave no value of this that we count. Its report says: The crystal is mechanically unstable, and has no moduli: the strain ε₆ lowers its energy."}, {"methods": ["small strains in a hybrid, on B3LYP"], "why": "It ran, and gave no value of this that we count. Its report says: There are no reliable elastic constants in B3LYP. A strained cell lies 4.0 meV per atom lower than it would if its stress were linear in the strain, so the stresses give no reliable elastic constants. That can happen where a strain lets an open shell's orbitals or spins settle into another state, or where the crystal is near an instability."}, {"methods": ["small strains in a hybrid, on r²SCANh"], "why": "It ran, and gave no value of this that we count. Its report says: There are no reliable elastic constants in r²SCANh. A strained cell lies 4.0 meV per atom lower than it would if its stress were linear in the strain, so the stresses give no reliable elastic constants. That can happen where a strain lets an open shell's orbitals or spins settle into another state, or where the crystal is near an instability."}]}